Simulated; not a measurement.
{"formula": "GdAl2", "space_group": "Fd-3m", "property": "magnetic order and moments", "units": {}, "notes": ["A real order can be non-collinear, or repeat over a longer distance than any of the few arrangements that are calculated.", "The starting structure is a calculated one from the Materials Project, with 6 atoms in the primitive cell.", "Each ground state has the lowest of a few collinear magnetic orders, which needn't be the real crystal's.", "A method without structure_from relaxed the crystal itself. Its time sums all of its runs on this crystal, with any search of magnetic orders. A method with structure_from starts from that ground state, whose runs its time leaves out, and so does one with relaxed_again_from, which then relaxes the crystal by its own method. Runs on elements and free atoms, which many crystals share, are mostly left out too. Machines differ, so like runs' times can differ severalfold. K-points are counted before symmetry."], "measured": [{"quantity": "magnetic order", "value": "ferromagnetic", "conditions": "at low temperature", "source": "quoted by Ebrahimi-Jaberi and Jalali-Asadabadi, Scientific Reports, 2025"}], "calculated": {"the local density approximation": [{"method": "LDA, among collinear orders", "program": "our DFT code", "values": {"magnetic order": "ferromagnetic"}, "vCPU_hours": 0.44, "longest_run": "Our DFT code, LDA relaxation (24 atoms, 256 k-points, spin-polarised, 4 steps): 30 s on 16 vCPUs (AMD EPYC)"}], "GGAs": [{"method": "AM05, among collinear orders", "program": "VASP 6.6.1", "values": {"magnetic order": "ferromagnetic"}}, {"method": "BLYP, among collinear orders", "program": "our DFT code", "values": {"magnetic order": "ferromagnetic"}, "vCPU_hours": 0.48, "longest_run": "Our DFT code, BLYP single point (24 atoms, 216 k-points, spin-polarised): 37 s on 16 vCPUs (AMD EPYC)"}, {"method": "PBE, among collinear orders", "program": "our DFT code", "values": {"magnetic order": "ferromagnetic"}, "vCPU_hours": 0.56, "longest_run": "Our DFT code, PBE relaxation (24 atoms, 256 k-points, spin-polarised, 4 steps): 38 s on 16 vCPUs (AMD EPYC)"}, {"method": "PBEsol, among collinear orders", "program": "our DFT code", "values": {"magnetic order": "ferromagnetic"}, "vCPU_hours": 0.26, "longest_run": "Our DFT code, PBEsol single point (12 atoms, 216 k-points, spin-polarised, light settings): 20 s on 4 vCPUs (AMD EPYC)"}, {"method": "revPBE, among collinear orders", "program": "our DFT code", "values": {"magnetic order": "ferromagnetic"}, "vCPU_hours": 0.58, "longest_run": "Our DFT code, revPBE relaxation (12 atoms, 512 k-points, spin-polarised, 4 steps): 28 s on 16 vCPUs (Intel Xeon)"}, {"method": "RPBE, among collinear orders", "program": "our DFT code", "values": {"magnetic order": "ferromagnetic"}, "vCPU_hours": 0.59, "longest_run": "Our DFT code, RPBE single point (24 atoms, 256 k-points, spin-polarised): 38 s on 16 vCPUs (Intel Xeon)"}], "GGAs with dispersion forces": [{"method": "BEEF-vdW, among collinear orders", "program": "VASP 6.6.1", "values": {"magnetic order": "ferromagnetic"}}, {"method": "optB86b-vdW, among collinear orders", "program": "VASP 6.6.1", "values": {"magnetic order": "ferromagnetic"}}, {"method": "optB88-vdW, among collinear orders", "program": "VASP 6.6.1", "values": {"magnetic order": "ferromagnetic"}}, {"method": "PBE+D3, among collinear orders", "program": "our DFT code", "values": {"magnetic order": "ferromagnetic"}, "vCPU_hours": 0.63, "longest_run": "Our DFT code, PBE+D3 single point (24 atoms, 256 k-points, spin-polarised): 41 s on 16 vCPUs (Intel Xeon)"}, {"method": "rev-vdW-DF2, among collinear orders", "program": "VASP 6.6.1", "values": {"magnetic order": "ferromagnetic"}}, {"method": "revPBE+D3, among collinear orders", "program": "our DFT code", "values": {"magnetic order": "ferromagnetic"}, "vCPU_hours": 0.47, "longest_run": "Our DFT code, revPBE+D3 relaxation (24 atoms, 96 k-points, spin-polarised, 4 steps): 21 s on 16 vCPUs (Intel Xeon)"}, {"method": "rVV10, among collinear orders", "program": "VASP 6.6.1", "values": {"magnetic order": "ferromagnetic"}}, {"method": "vdW-DF-cx, among collinear orders", "program": "VASP 6.6.1", "values": {"magnetic order": "ferromagnetic"}}, {"method": "vdW-DF2, among collinear orders", "program": "VASP 6.6.1", "values": {"magnetic order": "ferromagnetic"}}, {"method": "vdW-DF3-opt2, among collinear orders", "program": "VASP 6.6.1", "values": {"magnetic order": "ferromagnetic"}}], "meta-GGAs": [{"method": "LAK, among collinear orders", "program": "VASP 6.6.1", "values": {"magnetic order": "ferromagnetic"}}, {"method": "r²SCAN+D3, among collinear orders", "program": "our DFT code", "values": {"magnetic order": "ferromagnetic"}, "vCPU_hours": 0.55, "longest_run": "Our DFT code, r²SCAN+D3 single point (24 atoms, 256 k-points, spin-polarised): 35 s on 16 vCPUs (AMD EPYC)"}, {"method": "r²SCAN+D4, among collinear orders", "program": "our DFT code", "values": {"magnetic order": "ferromagnetic"}, "vCPU_hours": 0.66, "longest_run": "Our DFT code, r²SCAN+D4 relaxation (24 atoms, 90 k-points, spin-polarised, 4 steps): 51 s on 16 vCPUs (AMD EPYC)"}, {"method": "r²SCAN+rVV10, among collinear orders", "program": "our DFT code", "values": {"magnetic order": "ferromagnetic"}, "vCPU_hours": 0.6, "longest_run": "Our DFT code, r²SCAN+rVV10 single point (24 atoms, 256 k-points, spin-polarised): 28 s on 16 vCPUs (AMD EPYC)"}, {"method": "r²SCAN, among collinear orders", "program": "our DFT code", "values": {"magnetic order": "ferromagnetic"}, "vCPU_hours": 0.58, "longest_run": "Our DFT code, r²SCAN single point (24 atoms, 256 k-points, spin-polarised): 34 s on 16 vCPUs (AMD EPYC)"}, {"method": "r²SCAN, among collinear orders", "program": "VASP 6.6.1", "values": {"magnetic order": "ferromagnetic"}}], "hybrid functionals": [{"method": "B3LYP, among a few collinear orders from r²SCAN's search", "program": "our DFT code", "qualified_as": {"magnetic order": "undecided"}, "values": {"magnetic order": "ferromagnetic"}, "vCPU_hours": 5.0, "longest_run": "Our DFT code, B3LYP relaxation (12 atoms, 64 k-points, spin-polarised, 5 steps): 6.9 min on 16 vCPUs (AMD EPYC)"}, {"method": "HSE06+D3, among a few collinear orders from r²SCAN's search", "program": "our DFT code", "qualified_as": {"magnetic order": "undecided"}, "values": {"magnetic order": "ferromagnetic"}, "vCPU_hours": 3.4, "longest_run": "Our DFT code, HSE06+D3 relaxation (12 atoms, 64 k-points, spin-polarised, 5 steps): 5.0 min on 16 vCPUs (AMD EPYC)"}, {"method": "HSE06, among a few collinear orders from r²SCAN's search", "program": "our DFT code", "qualified_as": {"magnetic order": "undecided"}, "values": {"magnetic order": "ferromagnetic"}, "vCPU_hours": 4.0, "longest_run": "Our DFT code, HSE06 relaxation (12 atoms, 64 k-points, spin-polarised, 4 steps): 5.7 min on 16 vCPUs (Intel Xeon)"}, {"method": "HSEsol, among a few collinear orders from r²SCAN's search", "program": "our DFT code", "qualified_as": {"magnetic order": "undecided"}, "values": {"magnetic order": "ferromagnetic"}, "vCPU_hours": 4.0, "longest_run": "Our DFT code, HSEsol relaxation (12 atoms, 64 k-points, spin-polarised, 4 steps): 5.6 min on 16 vCPUs (AMD EPYC)"}, {"method": "PBE0, among a few collinear orders from r²SCAN's search", "program": "our DFT code", "qualified_as": {"magnetic order": "undecided"}, "values": {"magnetic order": "ferromagnetic"}, "vCPU_hours": 4.5, "longest_run": "Our DFT code, PBE0 relaxation (12 atoms, 64 k-points, spin-polarised, 4 steps): 6.1 min on 16 vCPUs (AMD EPYC)"}, {"method": "r²SCAN0, among a few collinear orders from r²SCAN's search", "program": "our DFT code", "qualified_as": {"magnetic order": "undecided"}, "values": {"magnetic order": "antiferromagnetic"}, "vCPU_hours": 3.6, "longest_run": "Our DFT code, r²SCAN0 relaxation (12 atoms, 64 k-points, spin-polarised, 4 steps): 4.7 min on 16 vCPUs (AMD EPYC)"}, {"method": "r²SCANh, among a few collinear orders from r²SCAN's search", "program": "our DFT code", "qualified_as": {"magnetic order": "undecided"}, "values": {"magnetic order": "ferromagnetic"}, "vCPU_hours": 4.1, "longest_run": "Our DFT code, r²SCANh relaxation (12 atoms, 64 k-points, spin-polarised, 4 steps): 6.6 min on 16 vCPUs (Intel Xeon)"}]}, "without_a_value": [{"methods": ["SCAN in VASP"], "why": "Our set-up doesn't run it."}, {"methods": ["revTPSS in VASP"], "why": "Our set-up doesn't run it."}, {"methods": ["MS2 in VASP"], "why": "Our set-up doesn't run it."}, {"methods": ["OFR2 in VASP"], "why": "Our set-up doesn't run it."}]}